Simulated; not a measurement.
{"formula": "CaMg2", "space_group": "P6_3/mmc", "property": "formation and cohesive energy", "units": {"formation energy": "eV per atom", "cohesive energy": "eV per atom"}, "notes": ["A measured enthalpy of formation is usually for about 298 K, and from the elements in their standard states. It includes zero-point motion and the heat that the compound and its elements take up from 0 K, which a calculated formation energy leaves out.", "The measured volume is a single paper's, mostly at room temperature, and other papers' can differ from it by 1 or 2%.", "The starting structure is a measured one from the Crystallography Open Database, with 12 atoms in the primitive cell.", "A method without structure_from relaxed the crystal itself. Its time sums all of its runs on this crystal, with any search of magnetic orders. A method with structure_from starts from that ground state, whose runs its time leaves out, and so does one with relaxed_again_from, which then relaxes the crystal by its own method. Runs on elements and free atoms, which many crystals share, are mostly left out too. Machines differ, so like runs' times can differ severalfold. K-points are counted before symmetry."], "measured": [{"quantity": "enthalpy of formation", "value": -0.136, "conditions": "by acid solution calorimetry, taken here to be of the form with space group P6_3/mmc", "source": "Davison and Smith, 1968"}, {"quantity": "cohesive energy", "value": 1.77, "conditions": "as an enthalpy, which we made from the first enthalpy of formation above and the elements' measured enthalpies of atomisation at 298 K", "source": "for the elements, Cox et al., CODATA Key Values for Thermodynamics, 1989", "remark": "Vibrations, and the free atoms' spin–orbit coupling, usually put such a value below the cohesive energy that is calculated without them, most of all with light or with heavy elements."}], "calculated": {"learned potentials": [{"method": "MACE-MPA-0 (a learned potential that was trained on PBE), at its own relaxed structure and not DFT's", "program": "UPET 0.3.1; MACE 0.3.16; ASE 3.30", "values": {"formation energy": -0.115}, "minus_measured": {"formation energy": 0.021}, "vCPU_hours": 0.69, "longest_run": "The learned potentials MACE-MPA-0, PET-MAD, PET-OMat and PET-OMATPES, relaxation in each (1 atom): 37 s on 4 vCPUs (AMD EPYC)", "time_is_shared_with": ["PET-MAD", "PET-OMATPES", "PET-OMat"]}, {"method": "PET-MAD (a learned potential that was trained on r²SCAN), at its own relaxed structure and not DFT's", "program": "UPET 0.3.1; MACE 0.3.16; ASE 3.30", "values": {"formation energy": -0.142}, "minus_measured": {"formation energy": -0.006}, "vCPU_hours": 0.69, "longest_run": "The learned potentials MACE-MPA-0, PET-MAD, PET-OMat and PET-OMATPES, relaxation in each (1 atom): 37 s on 4 vCPUs (AMD EPYC)", "time_is_shared_with": ["PET-OMATPES", "PET-OMat", "MACE-MPA-0"]}, {"method": "PET-OMat (a learned potential that was trained on PBE), at its own relaxed structure and not DFT's", "program": "UPET 0.3.1; MACE 0.3.16; ASE 3.30", "values": {"formation energy": -0.113}, "minus_measured": {"formation energy": 0.023}, "vCPU_hours": 0.69, "longest_run": "The learned potentials MACE-MPA-0, PET-MAD, PET-OMat and PET-OMATPES, relaxation in each (1 atom): 37 s on 4 vCPUs (AMD EPYC)", "time_is_shared_with": ["PET-MAD", "PET-OMATPES", "MACE-MPA-0"]}, {"method": "PET-OMATPES (a learned potential that was trained on r²SCAN), at its own relaxed structure and not DFT's", "program": "UPET 0.3.1; MACE 0.3.16; ASE 3.30", "values": {"formation energy": -0.12}, "minus_measured": {"formation energy": 0.016}, "vCPU_hours": 0.69, "longest_run": "The learned potentials MACE-MPA-0, PET-MAD, PET-OMat and PET-OMATPES, relaxation in each (1 atom): 37 s on 4 vCPUs (AMD EPYC)", "time_is_shared_with": ["PET-MAD", "PET-OMat", "MACE-MPA-0"]}], "the local density approximation": [{"method": "LDA", "program": "our DFT code", "notes": ["Its PAW files were made for PBE, and in tests two programs' LDA formation energies typically differed by 0.01 eV per atom, and by 0.02 in oxides."], "values": {"formation energy": -0.132}, "minus_measured": {"formation energy": 0.004}, "volume_above_measured_percent": -8.3, "vCPU_hours": 0.21, "longest_run": "Our DFT code, LDA single point (12 atoms, 144 k-points, spin-polarised, light settings): 15 s on 4 vCPUs (AMD EPYC)"}], "GGAs": [{"method": "AM05", "program": "VASP 6.6.1", "values": {"formation energy": -0.118}, "minus_measured": {"formation energy": 0.018}, "volume_above_measured_percent": -3.3}, {"method": "BLYP", "program": "our DFT code", "values": {"formation energy": -0.142}, "minus_measured": {"formation energy": -0.006}, "volume_above_measured_percent": 0.0, "vCPU_hours": 0.25, "longest_run": "Our DFT code, BLYP single point (12 atoms, 144 k-points, spin-polarised, light settings): 13 s on 4 vCPUs (AMD EPYC)"}, {"method": "PBE", "program": "VASP 6.6.1", "values": {"formation energy": -0.126}, "minus_measured": {"formation energy": 0.01}, "volume_above_measured_percent": -1.6}, {"method": "PBE", "program": "our DFT code", "values": {"formation energy": -0.124}, "minus_measured": {"formation energy": 0.012}, "volume_above_measured_percent": -1.5, "vCPU_hours": 0.25, "longest_run": "Our DFT code, PBE single point (12 atoms, 144 k-points, spin-polarised, light settings): 15 s on 4 vCPUs (AMD EPYC)"}, {"method": "PBEsol", "program": "our DFT code", "values": {"formation energy": -0.125}, "minus_measured": {"formation energy": 0.011}, "volume_above_measured_percent": -3.9, "vCPU_hours": 0.33, "longest_run": "Our DFT code, PBEsol single point (24 atoms, 72 k-points, spin-polarised, light settings): 29 s on 16 vCPUs (Intel Xeon)"}, {"method": "PBEsol", "program": "VASP 6.6.1", "values": {"formation energy": -0.127}, "minus_measured": {"formation energy": 0.009}, "volume_above_measured_percent": -4.1}, {"method": "revPBE", "program": "our DFT code", "values": {"formation energy": -0.12}, "minus_measured": {"formation energy": 0.016}, "volume_above_measured_percent": 1.6, "vCPU_hours": 0.25, "longest_run": "Our DFT code, revPBE relaxation (12 atoms, 144 k-points, 5 steps): 14 s on 4 vCPUs (AMD EPYC)"}, {"method": "RPBE", "program": "our DFT code", "values": {"formation energy": -0.119}, "minus_measured": {"formation energy": 0.017}, "volume_above_measured_percent": 2.4, "vCPU_hours": 0.27, "longest_run": "Our DFT code, RPBE single point (12 atoms, 144 k-points, spin-polarised, light settings): 17 s on 4 vCPUs (AMD EPYC)"}], "GGAs with dispersion forces": [{"method": "BEEF-vdW", "program": "VASP 6.6.1", "values": {"formation energy": -0.128}, "minus_measured": {"formation energy": 0.008}, "volume_above_measured_percent": -0.4}, {"method": "optB86b-vdW", "program": "VASP 6.6.1", "values": {"formation energy": -0.137}, "minus_measured": {"formation energy": -0.001}, "volume_above_measured_percent": -3.5}, {"method": "optB88-vdW", "program": "VASP 6.6.1", "values": {"formation energy": -0.146}, "minus_measured": {"formation energy": -0.01}, "volume_above_measured_percent": -3.5}, {"method": "PBE+D3", "program": "our DFT code", "values": {"formation energy": -0.122}, "minus_measured": {"formation energy": 0.014}, "volume_above_measured_percent": -6.2, "vCPU_hours": 0.26, "longest_run": "Our DFT code, PBE+D3 single point (12 atoms, 144 k-points, spin-polarised, light settings): 17 s on 4 vCPUs (AMD EPYC)"}, {"method": "rev-vdW-DF2", "program": "VASP 6.6.1", "values": {"formation energy": -0.136}, "minus_measured": {"formation energy": 0.0}, "volume_above_measured_percent": -3.3}, {"method": "revPBE+D3", "program": "our DFT code", "values": {"formation energy": -0.113}, "minus_measured": {"formation energy": 0.023}, "volume_above_measured_percent": -7.2, "vCPU_hours": 0.29, "longest_run": "Our DFT code, revPBE+D3 single point (24 atoms, 72 k-points, spin-polarised, light settings): 16 s on 16 vCPUs (AMD EPYC)"}, {"method": "rVV10", "program": "VASP 6.6.1", "values": {"formation energy": -0.122}, "minus_measured": {"formation energy": 0.014}, "volume_above_measured_percent": -3.9}, {"method": "vdW-DF-cx", "program": "VASP 6.6.1", "values": {"formation energy": -0.134}, "minus_measured": {"formation energy": 0.002}, "volume_above_measured_percent": -2.6}, {"method": "vdW-DF2", "program": "VASP 6.6.1", "values": {"formation energy": -0.136}, "minus_measured": {"formation energy": 0.0}, "volume_above_measured_percent": -1.8}, {"method": "vdW-DF3-opt2", "program": "VASP 6.6.1", "values": {"formation energy": -0.137}, "minus_measured": {"formation energy": -0.001}, "volume_above_measured_percent": -4.0}, {"method": "BEEF-vdW, with its ensemble's spread", "program": "VASP 6.6.1", "relaxed_again_from": "r²SCAN", "uncertainty_of_the_calculation": {"formation energy": 0.03}, "values": {"formation energy": -0.129}, "minus_measured": {"formation energy": 0.007}}], "meta-GGAs": [{"method": "LAK", "program": "VASP 6.6.1", "values": {"formation energy": -0.129}, "minus_measured": {"formation energy": 0.007}, "volume_above_measured_percent": -2.4}, {"method": "MS2", "program": "VASP 6.6.1", "values": {"formation energy": -0.116}, "minus_measured": {"formation energy": 0.02}, "volume_above_measured_percent": -2.3}, {"method": "OFR2", "program": "VASP 6.6.1", "notes": ["In our tests this functional took one or more elements, which it isn't run on, to energies that seem too low by over 0.1 eV per atom. A compound could do the same."], "values": {"formation energy": -0.13}, "minus_measured": {"formation energy": 0.006}, "volume_above_measured_percent": -4.6}, {"method": "revTPSS", "program": "VASP 6.6.1", "notes": ["In our tests this functional took one or more elements, which it isn't run on, to energies that seem too low by over 0.1 eV per atom. A compound could do the same."], "values": {"formation energy": -0.124}, "minus_measured": {"formation energy": 0.012}, "volume_above_measured_percent": -2.6}, {"method": "r²SCAN", "program": "our DFT code", "values": {"formation energy": -0.132, "cohesive energy": 1.97}, "minus_measured": {"formation energy": 0.004, "cohesive energy": 0.2}, "volume_above_measured_percent": -1.6, "vCPU_hours": 0.39, "longest_run": "Our DFT code, r²SCAN single point (12 atoms, 144 k-points, spin-polarised, light settings): 22 s on 4 vCPUs (AMD EPYC)"}, {"method": "r²SCAN", "program": "VASP 6.6.1", "values": {"formation energy": -0.134, "cohesive energy": 1.97}, "minus_measured": {"formation energy": 0.002, "cohesive energy": 0.2}, "volume_above_measured_percent": -2.2}, {"method": "r²SCAN", "program": "ABINIT 10.8.3", "values": {"formation energy": -0.134}, "minus_measured": {"formation energy": 0.002}, "volume_above_measured_percent": -1.6}, {"method": "r²SCAN+D3", "program": "our DFT code", "values": {"formation energy": -0.13}, "minus_measured": {"formation energy": 0.006}, "volume_above_measured_percent": -3.9, "vCPU_hours": 0.42, "longest_run": "Our DFT code, r²SCAN+D3 single point (12 atoms, 144 k-points, spin-polarised, light settings): 25 s on 4 vCPUs (AMD EPYC)"}, {"method": "r²SCAN+D4", "program": "our DFT code", "values": {"formation energy": -0.136}, "minus_measured": {"formation energy": 0.0}, "volume_above_measured_percent": -1.5, "vCPU_hours": 0.37, "longest_run": "Our DFT code, r²SCAN+D4 single point (12 atoms, 144 k-points, spin-polarised, light settings): 22 s on 4 vCPUs (AMD EPYC)"}, {"method": "r²SCAN+rVV10", "program": "our DFT code", "values": {"formation energy": -0.133, "cohesive energy": 2.08}, "minus_measured": {"formation energy": 0.003, "cohesive energy": 0.31}, "volume_above_measured_percent": -2.3, "vCPU_hours": 0.35, "longest_run": "Our DFT code, r²SCAN+rVV10 single point (12 atoms, 144 k-points, spin-polarised, light settings): 24 s on 4 vCPUs (AMD EPYC)"}, {"method": "r²SCAN-L", "program": "VASP 6.6.1", "notes": ["In our tests this functional took one or more elements, which it isn't run on, to energies that seem too low by over 0.1 eV per atom. A compound could do the same."], "values": {"formation energy": -0.137}, "minus_measured": {"formation energy": -0.001}, "volume_above_measured_percent": -4.9}, {"method": "SCAN", "program": "VASP 6.6.1", "values": {"formation energy": -0.112}, "minus_measured": {"formation energy": 0.024}, "volume_above_measured_percent": -2.7}], "hybrid functionals": [{"method": "B3LYP", "program": "our DFT code", "values": {"formation energy": -0.141}, "minus_measured": {"formation energy": -0.005}, "volume_above_measured_percent": -0.6, "vCPU_hours": 0.75, "longest_run": "Our DFT code, B3LYP relaxation (12 atoms, 48 k-points, 4 steps): 92 s on 16 vCPUs (AMD EPYC)"}, {"method": "HSE06", "program": "our DFT code", "values": {"formation energy": -0.12}, "minus_measured": {"formation energy": 0.016}, "volume_above_measured_percent": -0.5, "vCPU_hours": 0.98, "longest_run": "Our DFT code, HSE06 relaxation (12 atoms, 48 k-points, 5 steps): 2.4 min on 16 vCPUs (AMD EPYC)"}, {"method": "HSE06", "program": "VASP 6.6.1", "values": {"formation energy": -0.128}, "minus_measured": {"formation energy": 0.008}, "volume_above_measured_percent": -0.8}, {"method": "HSE06+D3", "program": "our DFT code", "values": {"formation energy": -0.122}, "minus_measured": {"formation energy": 0.014}, "volume_above_measured_percent": -6.9, "vCPU_hours": 0.78, "longest_run": "Our DFT code, HSE06+D3 relaxation (12 atoms, 48 k-points, 5 steps): 1.7 min on 16 vCPUs (AMD EPYC)"}, {"method": "HSEsol", "program": "our DFT code", "values": {"formation energy": -0.121}, "minus_measured": {"formation energy": 0.015}, "volume_above_measured_percent": -2.4, "vCPU_hours": 1.4, "longest_run": "Our DFT code, HSEsol relaxation (12 atoms, 48 k-points, 5 steps): 3.9 min on 16 vCPUs (AMD EPYC)"}, {"method": "PBE0", "program": "our DFT code", "values": {"formation energy": -0.122}, "minus_measured": {"formation energy": 0.014}, "volume_above_measured_percent": -0.7, "vCPU_hours": 0.99, "longest_run": "Our DFT code, PBE0 relaxation (12 atoms, 48 k-points, 4 steps): 2.4 min on 16 vCPUs (AMD EPYC)"}, {"method": "r²SCAN0", "program": "our DFT code", "values": {"formation energy": -0.122}, "minus_measured": {"formation energy": 0.014}, "volume_above_measured_percent": -0.7, "vCPU_hours": 0.78, "longest_run": "Our DFT code, r²SCAN0 relaxation (12 atoms, 48 k-points, 4 steps): 98 s on 16 vCPUs (AMD EPYC)"}, {"method": "r²SCANh", "program": "our DFT code", "values": {"formation energy": -0.127}, "minus_measured": {"formation energy": 0.009}, "volume_above_measured_percent": -1.3, "vCPU_hours": 0.79, "longest_run": "Our DFT code, r²SCANh relaxation (12 atoms, 48 k-points, 3 steps): 1.7 min on 16 vCPUs (Intel Xeon)"}], "the RPA": [{"method": "RPA", "program": "VASP 6.6.1", "structure_from": "r²SCAN", "uncertainty_of_the_calculation": {"formation energy": 0.04, "cohesive energy": 0.05}, "notes": ["The RPA's orbitals, r²SCAN's and not PBEsol's, were chosen here partly because they matched measured energies and volumes slightly better, in tests that may have included this crystal."], "values": {"formation energy": -0.11, "cohesive energy": 1.54}, "minus_measured": {"formation energy": 0.03, "cohesive energy": -0.23}}]}, "without_a_value": [{"methods": ["AFQMC on cohesion, on r²SCAN in our DFT code"], "why": "Our set-up doesn't run it: As it's set up here, AFQMC walks closed shells at one k-point, so it takes only an insulator without moments, and this crystal isn't one."}, {"methods": ["diffusion Monte Carlo on cohesion, on r²SCAN in our DFT code"], "why": "Our set-up doesn't run it: As it's set up here, diffusion Monte Carlo takes only an insulator without moments, and this crystal isn't one."}]}